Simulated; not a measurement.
{"formula": "CrB2", "space_group": "P6/mmm", "property": "Sommerfeld coefficient", "units": {"Sommerfeld coefficient": "mJ/(mol K²)"}, "notes": ["A measured coefficient includes the enhancement of the electrons' mass by phonons and by spin fluctuations.", "The measured volume is a single paper's, mostly at room temperature, and other papers' can differ from it by 1 or 2%.", "A value from a ground state's bands leaves out spin–orbit coupling.", "The starting structure is a measured one from the Crystallography Open Database, with 3 atoms in the primitive cell.", "Each ground state has the lowest of a few collinear magnetic orders, which needn't be the real crystal's.", "A method without structure_from relaxed the crystal itself. Its time sums all of its runs on this crystal, with any search of magnetic orders. A method with structure_from starts from that ground state, whose runs its time leaves out, and so does one with relaxed_again_from, which then relaxes the crystal by its own method. Runs on elements and free atoms, which many crystals share, are mostly left out too. Machines differ, so like runs' times can differ severalfold. K-points are counted before symmetry."], "measured": [{"quantity": "Sommerfeld coefficient", "value": 13, "conditions": "at a low temperature, from the heat capacity, on a single crystal", "source": "Bauer et al., arXiv:1412.1629, 2014"}], "calculated": {"the local density approximation": [{"method": "LDA's bands alone, averaged over about 0.1 eV", "program": "our DFT code", "qualified_as": {"Sommerfeld coefficient": "in its own antiferromagnetic order"}, "values": {"Sommerfeld coefficient": 6.11}, "minus_measured": {"Sommerfeld coefficient": -6.89}, "volume_above_measured_percent": -8.3, "magnetic_order": "antiferromagnetic, undecided", "vCPU_hours": 0.89, "longest_run": "Our DFT code, LDA single point (6 atoms, 5,808 k-points, spin-polarised): 39 s on 4 vCPUs (Intel Xeon)"}], "GGAs": [{"method": "AM05's bands alone, averaged over about 0.1 eV", "program": "VASP 6.6.1", "qualified_as": {"Sommerfeld coefficient": "in its own antiferromagnetic order"}, "values": {"Sommerfeld coefficient": 6.04}, "minus_measured": {"Sommerfeld coefficient": -6.96}, "volume_above_measured_percent": -6.1, "magnetic_order": "antiferromagnetic"}, {"method": "BLYP's bands alone, averaged over about 0.1 eV", "program": "our DFT code", "qualified_as": {"Sommerfeld coefficient": "in its own antiferromagnetic order"}, "values": {"Sommerfeld coefficient": 3.72}, "minus_measured": {"Sommerfeld coefficient": -9.28}, "volume_above_measured_percent": 2.2, "magnetic_order": "antiferromagnetic", "vCPU_hours": 0.33, "longest_run": "Our DFT code, BLYP relaxation (6 atoms, 792 k-points, spin-polarised, 5 steps): 26 s on 4 vCPUs (Intel Xeon)"}, {"method": "PBE's bands alone, averaged over about 0.1 eV", "program": "VASP 6.6.1", "qualified_as": {"Sommerfeld coefficient": "in its own antiferromagnetic order"}, "values": {"Sommerfeld coefficient": 3.28}, "minus_measured": {"Sommerfeld coefficient": -9.72}, "volume_above_measured_percent": -1.6, "magnetic_order": "antiferromagnetic"}, {"method": "PBE's bands alone, averaged over about 0.1 eV", "program": "our DFT code", "qualified_as": {"Sommerfeld coefficient": "in its own antiferromagnetic order"}, "values": {"Sommerfeld coefficient": 3.31}, "minus_measured": {"Sommerfeld coefficient": -9.69}, "volume_above_measured_percent": -1.7, "magnetic_order": "antiferromagnetic", "vCPU_hours": 1.3, "longest_run": "Our DFT code, PBE single point (12 atoms, 3,168 k-points, spin-polarised): 54 s on 16 vCPUs (AMD EPYC)"}, {"method": "PBEsol's bands alone, averaged over about 0.1 eV", "program": "our DFT code", "qualified_as": {"Sommerfeld coefficient": "in its own antiferromagnetic order"}, "values": {"Sommerfeld coefficient": 3.58}, "minus_measured": {"Sommerfeld coefficient": -9.42}, "volume_above_measured_percent": -4.4, "magnetic_order": "antiferromagnetic", "vCPU_hours": 1.6, "longest_run": "Our DFT code, PBEsol single point (6 atoms, 6,912 k-points, spin-polarised): 91 s on 4 vCPUs (Intel Xeon)"}, {"method": "PBEsol's bands alone, averaged over about 0.1 eV", "program": "VASP 6.6.1", "qualified_as": {"Sommerfeld coefficient": "in its own antiferromagnetic order"}, "values": {"Sommerfeld coefficient": 3.2}, "minus_measured": {"Sommerfeld coefficient": -9.8}, "volume_above_measured_percent": -4.9, "magnetic_order": "antiferromagnetic"}, {"method": "revPBE's bands alone, averaged over about 0.1 eV", "program": "our DFT code", "qualified_as": {"Sommerfeld coefficient": "in its own antiferromagnetic order"}, "values": {"Sommerfeld coefficient": 3.54}, "minus_measured": {"Sommerfeld coefficient": -9.46}, "volume_above_measured_percent": 0.2, "magnetic_order": "antiferromagnetic", "vCPU_hours": 1.2, "longest_run": "Our DFT code, revPBE single point (12 atoms, 3,168 k-points, spin-polarised): 73 s on 16 vCPUs (AMD EPYC)"}, {"method": "RPBE's bands alone, averaged over about 0.1 eV", "program": "our DFT code", "qualified_as": {"Sommerfeld coefficient": "in its own antiferromagnetic order"}, "values": {"Sommerfeld coefficient": 3.5}, "minus_measured": {"Sommerfeld coefficient": -9.5}, "volume_above_measured_percent": 0.8, "magnetic_order": "antiferromagnetic", "vCPU_hours": 0.65, "longest_run": "Our DFT code, RPBE relaxation (6 atoms, 792 k-points, spin-polarised, 5 steps): 66 s on 4 vCPUs (Intel Xeon)"}], "GGAs with dispersion forces": [{"method": "BEEF-vdW's bands alone, averaged over about 0.1 eV", "program": "VASP 6.6.1", "qualified_as": {"Sommerfeld coefficient": "in its own antiferromagnetic order"}, "values": {"Sommerfeld coefficient": 3.32}, "minus_measured": {"Sommerfeld coefficient": -9.68}, "volume_above_measured_percent": -0.9, "magnetic_order": "antiferromagnetic"}, {"method": "optB86b-vdW's bands alone, averaged over about 0.1 eV", "program": "VASP 6.6.1", "qualified_as": {"Sommerfeld coefficient": "in its own antiferromagnetic order"}, "values": {"Sommerfeld coefficient": 3.37}, "minus_measured": {"Sommerfeld coefficient": -9.63}, "volume_above_measured_percent": -2.3, "magnetic_order": "antiferromagnetic"}, {"method": "optB88-vdW's bands alone, averaged over about 0.1 eV", "program": "VASP 6.6.1", "qualified_as": {"Sommerfeld coefficient": "in its own antiferromagnetic order"}, "values": {"Sommerfeld coefficient": 3.37}, "minus_measured": {"Sommerfeld coefficient": -9.63}, "volume_above_measured_percent": -1.1, "magnetic_order": "antiferromagnetic"}, {"method": "PBE+D3's bands alone, averaged over about 0.1 eV", "program": "our DFT code", "qualified_as": {"Sommerfeld coefficient": "in its own antiferromagnetic order"}, "values": {"Sommerfeld coefficient": 3.2}, "minus_measured": {"Sommerfeld coefficient": -9.8}, "volume_above_measured_percent": -4.4, "magnetic_order": "antiferromagnetic", "vCPU_hours": 1.4, "longest_run": "Our DFT code, PBE+D3 single point (12 atoms, 3,456 k-points, spin-polarised): 48 s on 16 vCPUs (AMD EPYC)"}, {"method": "rev-vdW-DF2's bands alone, averaged over about 0.1 eV", "program": "VASP 6.6.1", "qualified_as": {"Sommerfeld coefficient": "in its own antiferromagnetic order"}, "values": {"Sommerfeld coefficient": 3.36}, "minus_measured": {"Sommerfeld coefficient": -9.64}, "volume_above_measured_percent": -2.4, "magnetic_order": "antiferromagnetic"}, {"method": "revPBE+D3's bands alone, averaged over about 0.1 eV", "program": "our DFT code", "qualified_as": {"Sommerfeld coefficient": "in its own antiferromagnetic order"}, "values": {"Sommerfeld coefficient": 3.15}, "minus_measured": {"Sommerfeld coefficient": -9.85}, "volume_above_measured_percent": -5.6, "magnetic_order": "antiferromagnetic", "vCPU_hours": 2.3, "longest_run": "Our DFT code, revPBE+D3 single point with band energies (12 atoms, 3,456 k-points, bands at 390 k-points, spin-polarised): 85 s on 16 vCPUs (AMD EPYC)"}, {"method": "rVV10's bands alone, averaged over about 0.1 eV", "program": "VASP 6.6.1", "qualified_as": {"Sommerfeld coefficient": "in its own antiferromagnetic order"}, "values": {"Sommerfeld coefficient": 3.32}, "minus_measured": {"Sommerfeld coefficient": -9.68}, "volume_above_measured_percent": -1.2, "magnetic_order": "antiferromagnetic"}, {"method": "vdW-DF-cx's bands alone, averaged over about 0.1 eV", "program": "VASP 6.6.1", "qualified_as": {"Sommerfeld coefficient": "in its own antiferromagnetic order"}, "values": {"Sommerfeld coefficient": 3.38}, "minus_measured": {"Sommerfeld coefficient": -9.62}, "volume_above_measured_percent": -2.9, "magnetic_order": "antiferromagnetic"}, {"method": "vdW-DF2's bands alone, averaged over about 0.1 eV", "program": "VASP 6.6.1", "qualified_as": {"Sommerfeld coefficient": "in its own antiferromagnetic order"}, "values": {"Sommerfeld coefficient": 3.72}, "minus_measured": {"Sommerfeld coefficient": -9.28}, "volume_above_measured_percent": 2.7, "magnetic_order": "antiferromagnetic"}, {"method": "vdW-DF3-opt2's bands alone, averaged over about 0.1 eV", "program": "VASP 6.6.1", "qualified_as": {"Sommerfeld coefficient": "in its own antiferromagnetic order"}, "values": {"Sommerfeld coefficient": 3.35}, "minus_measured": {"Sommerfeld coefficient": -9.65}, "volume_above_measured_percent": -2.8, "magnetic_order": "antiferromagnetic"}], "meta-GGAs": [{"method": "LAK's bands alone, averaged over about 0.1 eV", "program": "VASP 6.6.1", "qualified_as": {"Sommerfeld coefficient": "in its own ferromagnetic order"}, "values": {"Sommerfeld coefficient": 1.9}, "minus_measured": {"Sommerfeld coefficient": -11.1}, "volume_above_measured_percent": 2.8, "magnetic_order": "ferromagnetic, undecided"}, {"method": "MS2's bands alone, averaged over about 0.1 eV", "program": "VASP 6.6.1", "qualified_as": {"Sommerfeld coefficient": "in its own antiferromagnetic order"}, "values": {"Sommerfeld coefficient": 2.39}, "minus_measured": {"Sommerfeld coefficient": -10.61}, "volume_above_measured_percent": -1.2, "magnetic_order": "antiferromagnetic"}, {"method": "revTPSS's bands alone, averaged over about 0.1 eV", "program": "VASP 6.6.1", "qualified_as": {"Sommerfeld coefficient": "in its own antiferromagnetic order"}, "values": {"Sommerfeld coefficient": 2.66}, "minus_measured": {"Sommerfeld coefficient": -10.34}, "volume_above_measured_percent": -3.3, "magnetic_order": "antiferromagnetic"}, {"method": "r²SCAN's bands alone, averaged over about 0.1 eV", "program": "our DFT code", "qualified_as": {"Sommerfeld coefficient": "in its own antiferromagnetic order"}, "values": {"Sommerfeld coefficient": 2.59}, "minus_measured": {"Sommerfeld coefficient": -10.41}, "volume_above_measured_percent": 0.0, "magnetic_order": "antiferromagnetic", "vCPU_hours": 0.73, "longest_run": "Our DFT code, r²SCAN relaxation (6 atoms, 882 k-points, spin-polarised, 5 steps): 82 s on 4 vCPUs (Intel Xeon)"}, {"method": "r²SCAN's bands alone, averaged over about 0.1 eV", "program": "VASP 6.6.1", "qualified_as": {"Sommerfeld coefficient": "in its own antiferromagnetic order"}, "values": {"Sommerfeld coefficient": 2.56}, "minus_measured": {"Sommerfeld coefficient": -10.44}, "volume_above_measured_percent": 0.2, "magnetic_order": "antiferromagnetic"}, {"method": "r²SCAN's bands alone, averaged over about 0.1 eV", "program": "ABINIT 10.8.3", "qualified_as": {"Sommerfeld coefficient": "in its own antiferromagnetic order"}, "values": {"Sommerfeld coefficient": 2.58}, "minus_measured": {"Sommerfeld coefficient": -10.42}, "volume_above_measured_percent": 0.0, "magnetic_order": "antiferromagnetic"}, {"method": "r²SCAN+D3's bands alone, averaged over about 0.1 eV", "program": "our DFT code", "qualified_as": {"Sommerfeld coefficient": "in its own antiferromagnetic order"}, "values": {"Sommerfeld coefficient": 2.6}, "minus_measured": {"Sommerfeld coefficient": -10.4}, "volume_above_measured_percent": -1.4, "magnetic_order": "antiferromagnetic", "vCPU_hours": 0.77, "longest_run": "Our DFT code, r²SCAN+D3 single point (6 atoms, 1,848 k-points, spin-polarised): 45 s on 4 vCPUs (Intel Xeon)"}, {"method": "r²SCAN+D4's bands alone, averaged over about 0.1 eV", "program": "our DFT code", "qualified_as": {"Sommerfeld coefficient": "in its own antiferromagnetic order"}, "values": {"Sommerfeld coefficient": 2.6}, "minus_measured": {"Sommerfeld coefficient": -10.4}, "volume_above_measured_percent": -1.3, "magnetic_order": "antiferromagnetic", "vCPU_hours": 0.6, "longest_run": "Our DFT code, r²SCAN+D4 relaxation (6 atoms, 882 k-points, spin-polarised, 6 steps): 51 s on 4 vCPUs (Intel Xeon)"}, {"method": "r²SCAN+rVV10's bands alone, averaged over about 0.1 eV", "program": "our DFT code", "qualified_as": {"Sommerfeld coefficient": "in its own antiferromagnetic order"}, "values": {"Sommerfeld coefficient": 2.59}, "minus_measured": {"Sommerfeld coefficient": -10.41}, "volume_above_measured_percent": -0.5, "magnetic_order": "antiferromagnetic", "vCPU_hours": 1.0, "longest_run": "Our DFT code, r²SCAN+rVV10 relaxation (6 atoms, 810 k-points, spin-polarised, 7 steps): 51 s on 16 vCPUs (AMD EPYC)"}, {"method": "SCAN's bands alone, averaged over about 0.1 eV", "program": "VASP 6.6.1", "qualified_as": {"Sommerfeld coefficient": "in its own antiferromagnetic order"}, "values": {"Sommerfeld coefficient": 2.5}, "minus_measured": {"Sommerfeld coefficient": -10.5}, "volume_above_measured_percent": -0.7, "magnetic_order": "antiferromagnetic"}]}, "without_a_value": [{"methods": ["PBE+U in our DFT code"], "why": "Our set-up doesn't run it: PBE+U's Hubbard U and elements' energies were fitted to oxides, and don't hold in an alloy."}, {"methods": ["r²SCAN-L in VASP"], "why": "It gave no result. The electrons settled in another state when the bands were calculated."}, {"methods": ["OFR2 in VASP"], "why": "Our set-up doesn't run it."}]}